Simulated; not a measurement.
{"formula": "Ag7AsS6", "space_group": "P2_13", "property": "formation and cohesive energy", "units": {"formation energy": "eV per atom", "cohesive energy": "eV per atom"}, "notes": ["A measured enthalpy of formation is usually for about 298 K, and from the elements in their standard states. It includes zero-point motion and the heat that the compound and its elements take up from 0 K, which a calculated formation energy leaves out.", "The measured volume is a single paper's, mostly at room temperature, and other papers' can differ from it by 1 or 2%.", "The starting structure is a measured one from the Crystallography Open Database, with 56 atoms in the primitive cell.", "A method without structure_from relaxed the crystal itself. Its time sums all of its runs on this crystal, with any search of magnetic orders. A method with structure_from starts from that ground state, whose runs its time leaves out, and so does one with relaxed_again_from, which then relaxes the crystal by its own method. Runs on elements and free atoms, which many crystals share, are mostly left out too. Machines differ, so like runs' times can differ severalfold. K-points are counted before symmetry."], "measured": [{"quantity": "enthalpy of formation", "value": -0.149, "conditions": "by electromotive force measurements, taken here to be of the form with space group P2_13", "source": "quoted by Kidari, thesis, 2023", "remark": "A value from equilibria is for the temperatures at which they were measured, unless it has been carried over to 298 K."}, {"quantity": "cohesive energy", "value": 3.07, "conditions": "as an enthalpy, which we made from the first enthalpy of formation above and the elements' measured enthalpies of atomisation at 298 K", "source": "for the elements, Cox et al., CODATA Key Values for Thermodynamics, 1989; O'Hare et al., Argonne National Laboratory report CONF-880810-2, quoting Berkowitz", "remark": "Vibrations, and the free atoms' spin–orbit coupling, usually put such a value below the cohesive energy that is calculated without them, most of all with light or with heavy elements."}], "calculated": {"the local density approximation": [{"method": "LDA", "program": "our DFT code", "notes": ["Its PAW files were made for PBE, and in tests two programs' LDA formation energies typically differed by 0.01 eV per atom, and by 0.02 in oxides."], "values": {"formation energy": -0.066}, "minus_measured": {"formation energy": 0.083}, "volume_above_measured_percent": -7.5, "vCPU_hours": 2.5, "longest_run": "Our DFT code, LDA single point with band energies (56 atoms, 3×3×3 k-mesh, bands at 22 k-points): 3.0 min on 16 vCPUs (Intel Xeon)"}], "GGAs": [{"method": "BLYP", "program": "our DFT code", "caution": "Some of these results are doubtful; see the notes after them.", "values": {"formation energy": -0.109}, "minus_measured": {"formation energy": 0.04}, "volume_above_measured_percent": 42.6, "vCPU_hours": 2.3, "longest_run": "Our DFT code, BLYP relaxation (56 atoms, 3×3×3 k-mesh, 15 steps): 3.9 min on 16 vCPUs (Intel Xeon)", "notes_on_the_results": {"notes": ["Its relaxation moved far from the starting structure, so its bonding may differ from the real crystal's."]}}, {"method": "PBE", "program": "VASP 6.6.1", "values": {"formation energy": -0.071}, "minus_measured": {"formation energy": 0.078}, "volume_above_measured_percent": 4.5}, {"method": "PBE", "program": "our DFT code", "values": {"formation energy": -0.075}, "minus_measured": {"formation energy": 0.074}, "volume_above_measured_percent": 4.4, "vCPU_hours": 0.81, "longest_run": "Our DFT code, PBE single point with band energies (56 atoms, 3×3×3 k-mesh, bands at 31 k-points): 57 s on 16 vCPUs (AMD EPYC)"}, {"method": "PBEsol", "program": "our DFT code", "values": {"formation energy": -0.07}, "minus_measured": {"formation energy": 0.079}, "volume_above_measured_percent": -3.7, "vCPU_hours": 1.5, "longest_run": "Our DFT code, PBEsol single point (56 atoms, 4×4×4 k-mesh): 2.3 min on 16 vCPUs (AMD EPYC)"}, {"method": "PBEsol", "program": "VASP 6.6.1", "values": {"formation energy": -0.07}, "minus_measured": {"formation energy": 0.079}, "volume_above_measured_percent": -3.7}, {"method": "revPBE", "program": "our DFT code", "values": {"formation energy": -0.046}, "minus_measured": {"formation energy": 0.103}, "volume_above_measured_percent": 9.9, "vCPU_hours": 0.89, "longest_run": "Our DFT code, revPBE relaxation (56 atoms, 3×3×3 k-mesh, 7 steps): 65 s on 16 vCPUs (Intel Xeon)"}, {"method": "RPBE", "program": "our DFT code", "values": {"formation energy": -0.05}, "minus_measured": {"formation energy": 0.099}, "volume_above_measured_percent": 12.7, "vCPU_hours": 1.4, "longest_run": "Our DFT code, RPBE single point with band energies (56 atoms, 3×3×3 k-mesh, bands at 31 k-points): 1.8 min on 16 vCPUs (AMD EPYC)"}], "GGAs with dispersion forces": [{"method": "BEEF-vdW", "program": "VASP 6.6.1", "values": {"formation energy": -0.085}, "minus_measured": {"formation energy": 0.064}, "volume_above_measured_percent": 8.4}, {"method": "optB86b-vdW", "program": "VASP 6.6.1", "values": {"formation energy": -0.074}, "minus_measured": {"formation energy": 0.075}, "volume_above_measured_percent": -0.7}, {"method": "optB88-vdW", "program": "VASP 6.6.1", "values": {"formation energy": -0.095}, "minus_measured": {"formation energy": 0.054}, "volume_above_measured_percent": 2.5}, {"method": "PBE+D3", "program": "our DFT code", "values": {"formation energy": -0.065}, "minus_measured": {"formation energy": 0.084}, "volume_above_measured_percent": -2.6, "vCPU_hours": 2.1, "longest_run": "Our DFT code, PBE+D3 single point with band energies (56 atoms, 3×3×3 k-mesh, bands at 22 k-points): 89 s on 16 vCPUs (Intel Xeon)"}, {"method": "rev-vdW-DF2", "program": "VASP 6.6.1", "values": {"formation energy": -0.08}, "minus_measured": {"formation energy": 0.069}, "volume_above_measured_percent": 0.1}, {"method": "revPBE+D3", "program": "our DFT code", "values": {"formation energy": -0.056}, "minus_measured": {"formation energy": 0.093}, "volume_above_measured_percent": -5.4, "vCPU_hours": 1.9, "longest_run": "Our DFT code, revPBE+D3 single point with band energies (56 atoms, 3×3×3 k-mesh, bands at 38 k-points): 87 s on 16 vCPUs (AMD EPYC)"}, {"method": "rVV10", "program": "VASP 6.6.1", "values": {"formation energy": -0.079}, "minus_measured": {"formation energy": 0.07}, "volume_above_measured_percent": 4.6}, {"method": "vdW-DF-cx", "program": "VASP 6.6.1", "values": {"formation energy": -0.066}, "minus_measured": {"formation energy": 0.083}, "volume_above_measured_percent": -3.0}, {"method": "vdW-DF2", "program": "VASP 6.6.1", "values": {"formation energy": -0.14}, "minus_measured": {"formation energy": 0.009}, "volume_above_measured_percent": 17.4}, {"method": "vdW-DF3-opt2", "program": "VASP 6.6.1", "values": {"formation energy": -0.08}, "minus_measured": {"formation energy": 0.069}, "volume_above_measured_percent": -0.7}], "meta-GGAs": [{"method": "LAK", "program": "VASP 6.6.1", "values": {"formation energy": -0.243}, "minus_measured": {"formation energy": -0.094}, "volume_above_measured_percent": 10.0}, {"method": "MS2", "program": "VASP 6.6.1", "values": {"formation energy": -0.032}, "minus_measured": {"formation energy": 0.117}, "volume_above_measured_percent": -1.2}, {"method": "OFR2", "program": "VASP 6.6.1", "notes": ["In our tests this functional took one or more elements, which it isn't run on, to energies that seem too low by over 0.1 eV per atom. A compound could do the same."], "values": {"formation energy": -0.105}, "minus_measured": {"formation energy": 0.044}, "volume_above_measured_percent": -2.0}, {"method": "revTPSS", "program": "VASP 6.6.1", "notes": ["In our tests this functional took one or more elements, which it isn't run on, to energies that seem too low by over 0.1 eV per atom. A compound could do the same."], "values": {"formation energy": 0.008}, "minus_measured": {"formation energy": 0.157}, "volume_above_measured_percent": -2.3}, {"method": "r²SCAN", "program": "our DFT code", "values": {"formation energy": -0.151, "cohesive energy": 3.06}, "minus_measured": {"formation energy": -0.002, "cohesive energy": -0.01}, "volume_above_measured_percent": 1.0, "vCPU_hours": 1.6, "longest_run": "Our DFT code, r²SCAN single point (56 atoms, 3×3×3 k-mesh, spin-polarised): 2.1 min on 16 vCPUs (AMD EPYC)", "notes_on_the_results": {"notes": ["Its formation energy is from fcc Ag (space group Fm-3m), black As (space group Cmce, not its usual form) and orthorhombic S₈ (space group Fddd)."]}}, {"method": "r²SCAN", "program": "VASP 6.6.1", "values": {"formation energy": -0.152, "cohesive energy": 3.04}, "minus_measured": {"formation energy": -0.003, "cohesive energy": -0.03}, "volume_above_measured_percent": 1.0, "notes_on_the_results": {"notes": ["Its formation energy is from fcc Ag (space group Fm-3m), black As (space group Cmce, not its usual form) and orthorhombic S₈ (space group Fddd)."]}}, {"method": "r²SCAN", "program": "ABINIT 10.8.3", "values": {"formation energy": -0.148}, "minus_measured": {"formation energy": 0.001}, "volume_above_measured_percent": 1.2, "notes_on_the_results": {"notes": ["Its formation energy is from fcc Ag (space group Fm-3m), black As (space group Cmce, not its usual form) and orthorhombic S₈ (space group Fddd)."]}}, {"method": "r²SCAN+D3", "program": "our DFT code", "values": {"formation energy": -0.141}, "minus_measured": {"formation energy": 0.008}, "volume_above_measured_percent": -1.9, "vCPU_hours": 1.7, "longest_run": "Our DFT code, r²SCAN+D3 single point (56 atoms, 3×3×3 k-mesh, spin-polarised): 1.7 min on 16 vCPUs (Intel Xeon)"}, {"method": "r²SCAN+D4", "program": "our DFT code", "values": {"formation energy": -0.154}, "minus_measured": {"formation energy": -0.005}, "volume_above_measured_percent": -1.1, "vCPU_hours": 1.4, "longest_run": "Our DFT code, r²SCAN+D4 single point (56 atoms, 3×3×3 k-mesh, spin-polarised): 1.7 min on 16 vCPUs (Intel Xeon)"}, {"method": "r²SCAN+rVV10", "program": "our DFT code", "values": {"formation energy": -0.14, "cohesive energy": 3.26}, "minus_measured": {"formation energy": 0.009, "cohesive energy": 0.19}, "volume_above_measured_percent": -1.6, "vCPU_hours": 0.99, "longest_run": "Our DFT code, r²SCAN+rVV10 single point with band energies (56 atoms, 3×3×3 k-mesh, bands at 31 k-points): 69 s on 16 vCPUs (AMD EPYC)"}, {"method": "r²SCAN-L", "program": "VASP 6.6.1", "notes": ["In our tests this functional took one or more elements, which it isn't run on, to energies that seem too low by over 0.1 eV per atom. A compound could do the same."], "values": {"formation energy": -0.142}, "minus_measured": {"formation energy": 0.007}, "volume_above_measured_percent": 2.6}, {"method": "SCAN", "program": "VASP 6.6.1", "values": {"formation energy": -0.134}, "minus_measured": {"formation energy": 0.015}, "volume_above_measured_percent": 0.1}], "hybrid functionals": [{"method": "B3LYP", "program": "our DFT code", "values": {"formation energy": -0.178}, "minus_measured": {"formation energy": -0.029}, "volume_above_measured_percent": 12.8, "vCPU_hours": 7.9, "longest_run": "Our DFT code, r²SCAN single point with band energies (56 atoms, 3×3×3 k-mesh, bands at 30 k-points): 3.1 min on 16 vCPUs (Intel Xeon)"}, {"method": "HSE06", "program": "our DFT code", "values": {"formation energy": -0.163}, "minus_measured": {"formation energy": -0.014}, "volume_above_measured_percent": 3.6, "vCPU_hours": 5.6, "longest_run": "Our DFT code, HSE06 single point (56 atoms, 4 k-points): 3.6 min on 32 vCPUs (Intel Xeon)"}, {"method": "HSE06", "program": "VASP 6.6.1", "values": {"formation energy": -0.163}, "minus_measured": {"formation energy": -0.014}, "volume_above_measured_percent": 1.1}, {"method": "HSE06+D3", "program": "our DFT code", "values": {"formation energy": -0.132}, "minus_measured": {"formation energy": 0.017}, "volume_above_measured_percent": -4.2, "vCPU_hours": 4.4, "longest_run": "Our DFT code, HSE06+D3 single point (56 atoms, 4 k-points): 2.0 min on 32 vCPUs (AMD EPYC)"}, {"method": "HSEsol", "program": "our DFT code", "values": {"formation energy": -0.158}, "minus_measured": {"formation energy": -0.009}, "volume_above_measured_percent": -2.2, "vCPU_hours": 15, "longest_run": "Our DFT code, HSEsol relaxation (56 atoms, 4 k-points, 5 steps): 11 min on 32 vCPUs (AMD EPYC)"}, {"method": "PBE0", "program": "our DFT code", "values": {"formation energy": -0.173}, "minus_measured": {"formation energy": -0.024}, "volume_above_measured_percent": 3.4, "vCPU_hours": 6.2, "longest_run": "Our DFT code, PBE0 single point (56 atoms, 4 k-points): 2.8 min on 32 vCPUs (AMD EPYC)"}, {"method": "r²SCAN0", "program": "our DFT code", "values": {"formation energy": -0.233}, "minus_measured": {"formation energy": -0.084}, "volume_above_measured_percent": 1.6, "vCPU_hours": 5.3, "longest_run": "Our DFT code, r²SCAN single point with band energies (56 atoms, 3×3×3 k-mesh, bands at 31 k-points): 3.3 min on 16 vCPUs (Intel Xeon)"}, {"method": "r²SCANh", "program": "our DFT code", "values": {"formation energy": -0.183}, "minus_measured": {"formation energy": -0.034}, "volume_above_measured_percent": 1.2, "vCPU_hours": 7.7, "longest_run": "Our DFT code, r²SCANh single point (56 atoms, 4 k-points): 5.5 min on 32 vCPUs (AMD EPYC)"}]}, "without_a_value": [{"methods": ["AM05 in VASP"], "why": "It ran, and gave no value of this that we count. Its report says: Elemental S couldn't be calculated in AM05, so there is no formation energy."}]}